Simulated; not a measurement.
{"formula": "Ba2CoWO6", "space_group": "Fm-3m", "property": "cell", "units": {"volume": "Å³ per atom", "a": "Å"}, "notes": ["The measured volume is a single paper's, mostly at room temperature, and other papers' can differ from it by 1 or 2%.", "A calculated cell leaves out zero-point and thermal expansion, unless its method names them.", "The starting structure is a measured one from the Crystallography Open Database, with 10 atoms in the primitive cell.", "The ground states with a U are in r²SCAN+U (U = 2.3 eV on Co and 3 eV on W) and PBE+U (U = 3.32 eV on Co and 6.2 eV on W).", "Each ground state has the lowest of a few collinear magnetic orders, which needn't be the real crystal's.", "A method without structure_from relaxed the crystal itself. Its time sums all of its runs on this crystal, with any search of magnetic orders. A method with structure_from starts from that ground state, whose runs its time leaves out, and so does one with relaxed_again_from, which then relaxes the crystal by its own method. Runs on elements and free atoms, which many crystals share, are mostly left out too. Machines differ, so like runs' times can differ severalfold. K-points are counted before symmetry."], "notes_on_several_methods": [{"methods": ["LDA", "PBE", "PBEsol", "PBE+D3"], "note": "The ground state's runs didn't search the filling of the open d or f shell, so a state of lower energy, perhaps with a gap, may have been missed."}], "measured": [{"quantity": "volume", "value": 13.32, "conditions": "at an unlisted temperature", "source": "Martínez-Lope et al., European Journal of Inorganic Chemistry, page 2463, 2002; COD 4031514"}, {"quantity": "a", "value": 8.108, "conditions": "at an unlisted temperature", "source": "Martínez-Lope et al., European Journal of Inorganic Chemistry, page 2463, 2002; COD 4031514"}], "calculated": {"the local density approximation": [{"method": "LDA", "program": "dft", "values": {"volume": 12.46, "a": 7.928}, "minus_measured": {"volume": -0.86, "a": -0.18}, "volume_above_measured_percent": -6.5, "magnetic_order": "antiferromagnetic", "vCPU_hours": 1.0, "longest_run": "LDA single point (20 atoms, 512 k-points, spin-polarised): 49 s on 16 vCPUs (Intel Xeon)"}], "GGAs": [{"method": "BLYP", "program": "dft", "values": {"volume": 14.13, "a": 8.268}, "minus_measured": {"volume": 0.81, "a": 0.16}, "volume_above_measured_percent": 6.1, "magnetic_order": "antiferromagnetic", "vCPU_hours": 5.6, "longest_run": "BLYP single point (20 atoms, 392 k-points, spin-polarised): 3.8 min on 16 vCPUs (AMD EPYC)"}, {"method": "PBE", "program": "dft", "values": {"volume": 13.55, "a": 8.154}, "minus_measured": {"volume": 0.23, "a": 0.046}, "volume_above_measured_percent": 1.7, "magnetic_order": "antiferromagnetic", "vCPU_hours": 2.9, "longest_run": "PBE relaxation (20 atoms, 196 k-points, spin-polarised, 8 steps): 5.2 min on 16 vCPUs (AMD EPYC)"}, {"method": "PBEsol", "program": "dft", "values": {"volume": 12.87, "a": 8.016}, "minus_measured": {"volume": -0.45, "a": -0.092}, "volume_above_measured_percent": -3.4, "magnetic_order": "antiferromagnetic", "vCPU_hours": 0.95, "longest_run": "PBEsol single point (40 atoms, 256 k-points, spin-polarised): 66 s on 16 vCPUs (AMD EPYC)"}, {"method": "revPBE", "program": "dft", "values": {"volume": 13.9, "a": 8.222}, "minus_measured": {"volume": 0.58, "a": 0.114}, "volume_above_measured_percent": 4.3, "magnetic_order": "antiferromagnetic", "vCPU_hours": 2.2, "longest_run": "revPBE relaxation (20 atoms, 64 k-points, spin-polarised, 7 steps): 90 s on 16 vCPUs (AMD EPYC)"}, {"method": "RPBE", "program": "dft", "values": {"volume": 14.03, "a": 8.248}, "minus_measured": {"volume": 0.71, "a": 0.14}, "volume_above_measured_percent": 5.3, "magnetic_order": "antiferromagnetic", "vCPU_hours": 6.4, "longest_run": "RPBE relaxation (20 atoms, 392 k-points, spin-polarised, 6 steps): 6.8 min on 16 vCPUs (AMD EPYC)"}], "GGAs with dispersion forces": [{"method": "PBE+D3", "program": "dft", "values": {"volume": 13.26, "a": 8.095}, "minus_measured": {"volume": -0.06, "a": -0.013}, "volume_above_measured_percent": -0.5, "magnetic_order": "antiferromagnetic", "vCPU_hours": 3.8, "longest_run": "PBE+D3 relaxation (20 atoms, 196 k-points, spin-polarised, 6 steps): 7.0 min on 16 vCPUs (Intel Xeon)"}, {"method": "revPBE+D3", "program": "dft", "values": {"volume": 13.34, "a": 8.11}, "minus_measured": {"volume": 0.02, "a": 0.002}, "volume_above_measured_percent": 0.1, "magnetic_order": "antiferromagnetic", "vCPU_hours": 2.7, "longest_run": "revPBE+D3 relaxation (20 atoms, 64 k-points, spin-polarised, 7 steps): 5.2 min on 16 vCPUs (Intel Xeon)"}], "meta-GGAs": [{"method": "r²SCAN", "program": "dft", "values": {"volume": 13.3, "a": 8.104}, "minus_measured": {"volume": -0.02, "a": -0.004}, "volume_above_measured_percent": -0.2, "magnetic_order": "ferromagnetic", "vCPU_hours": 2.6, "longest_run": "r²SCAN relaxation (20 atoms, 72 k-points, spin-polarised, 6 steps): 3.6 min on 16 vCPUs (AMD EPYC)"}, {"method": "r²SCAN+D3", "program": "dft", "values": {"volume": 13.18, "a": 8.078}, "minus_measured": {"volume": -0.14, "a": -0.03}, "volume_above_measured_percent": -1.1, "magnetic_order": "ferromagnetic", "vCPU_hours": 6.4, "longest_run": "r²SCAN+D3 relaxation (20 atoms, 196 k-points, spin-polarised, 2 steps): 6.0 min on 16 vCPUs (Intel Xeon)"}, {"method": "r²SCAN+D4", "program": "dft", "values": {"volume": 13.21, "a": 8.084}, "minus_measured": {"volume": -0.11, "a": -0.024}, "volume_above_measured_percent": -0.9, "magnetic_order": "antiferromagnetic", "vCPU_hours": 0.96, "longest_run": "r²SCAN+D4 relaxation (20 atoms, 108 k-points, spin-polarised, 6 steps): 39 s on 16 vCPUs (AMD EPYC)"}, {"method": "r²SCAN+rVV10", "program": "dft", "values": {"volume": 13.14, "a": 8.07}, "minus_measured": {"volume": -0.18, "a": -0.038}, "volume_above_measured_percent": -1.4, "magnetic_order": "antiferromagnetic", "vCPU_hours": 3.1, "longest_run": "r²SCAN+rVV10 relaxation (20 atoms, 108 k-points, spin-polarised, 6 steps): 2.5 min on 16 vCPUs (AMD EPYC)"}], "functionals with a Hubbard U": [{"method": "PBE+U", "program": "dft", "values": {"volume": 13.76, "a": 8.194}, "minus_measured": {"volume": 0.44, "a": 0.086}, "volume_above_measured_percent": 3.2, "magnetic_order": "antiferromagnetic", "vCPU_hours": 2.0, "longest_run": "PBE+U relaxation (10 atoms, 4×4×4 k-mesh, spin-polarised, 15 steps): 2.9 min on 4 vCPUs (AMD EPYC)"}, {"method": "r²SCAN+U", "program": "dft", "values": {"volume": 13.41, "a": 8.125}, "minus_measured": {"volume": 0.09, "a": 0.017}, "volume_above_measured_percent": 0.7, "magnetic_order": "antiferromagnetic", "vCPU_hours": 1.8, "longest_run": "r²SCAN+U relaxation (20 atoms, 200 k-points, spin-polarised, 3 steps): 2.0 min on 16 vCPUs (AMD EPYC)"}], "hybrid functionals": [{"method": "B3LYP", "program": "dft", "values": {"volume": 13.79, "a": 8.201}, "minus_measured": {"volume": 0.47, "a": 0.093}, "volume_above_measured_percent": 3.5, "magnetic_order": "ferromagnetic, undecided", "vCPU_hours": 13, "longest_run": "B3LYP relaxation (20 atoms, 32 k-points, spin-polarised, 6 steps): 22 min on 16 vCPUs (Intel Xeon)"}, {"method": "HSE06", "program": "dft", "values": {"volume": 13.32, "a": 8.107}, "minus_measured": {"volume": 0.0, "a": -0.001}, "volume_above_measured_percent": -0.1, "magnetic_order": "ferromagnetic, undecided", "vCPU_hours": 10, "longest_run": "HSE06 relaxation (20 atoms, 32 k-points, spin-polarised, 5 steps): 11 min on 16 vCPUs (AMD EPYC)"}, {"method": "HSE06+D3", "program": "dft", "values": {"volume": 12.94, "a": 8.03}, "minus_measured": {"volume": -0.38, "a": -0.078}, "volume_above_measured_percent": -2.9, "magnetic_order": "antiferromagnetic", "vCPU_hours": 7.3, "longest_run": "HSE06+D3 relaxation (20 atoms, 32 k-points, spin-polarised, 6 steps): 6.1 min on 16 vCPUs (AMD EPYC)"}, {"method": "HSEsol", "program": "dft", "values": {"volume": 12.91, "a": 8.024}, "minus_measured": {"volume": -0.41, "a": -0.084}, "volume_above_measured_percent": -3.1, "magnetic_order": "ferromagnetic, undecided", "vCPU_hours": 16, "longest_run": "HSEsol relaxation (20 atoms, 32 k-points, spin-polarised, 6 steps): 32 min on 16 vCPUs (Intel Xeon)"}, {"method": "PBE0", "program": "dft", "values": {"volume": 13.31, "a": 8.106}, "minus_measured": {"volume": -0.01, "a": -0.002}, "volume_above_measured_percent": -0.1, "magnetic_order": "ferromagnetic, undecided", "vCPU_hours": 11, "longest_run": "PBE0 relaxation (20 atoms, 32 k-points, spin-polarised, 5 steps): 20 min on 16 vCPUs (Intel Xeon)"}, {"method": "r²SCAN0", "program": "dft", "values": {"volume": 13.19, "a": 8.08}, "minus_measured": {"volume": -0.13, "a": -0.028}, "volume_above_measured_percent": -1.0, "magnetic_order": "ferromagnetic, undecided", "vCPU_hours": 12, "longest_run": "r²SCAN0 relaxation (20 atoms, 32 k-points, spin-polarised, 6 steps): 16 min on 16 vCPUs (AMD EPYC)"}, {"method": "r²SCANh", "program": "dft", "values": {"volume": 13.27, "a": 8.097}, "minus_measured": {"volume": -0.05, "a": -0.011}, "volume_above_measured_percent": -0.4, "magnetic_order": "ferromagnetic, undecided", "vCPU_hours": 12, "longest_run": "r²SCANh relaxation (20 atoms, 32 k-points, spin-polarised, 5 steps): 11 min on 16 vCPUs (AMD EPYC)"}]}}